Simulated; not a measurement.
{"formula": "YCrO4", "space_group": "I4_1/amd", "property": "cell", "units": {"volume": "Å³ per atom", "a": "Å", "c": "Å"}, "notes": ["The measured volume is a single paper's, mostly at room temperature, and other papers' can differ from it by 1 or 2%.", "A calculated cell leaves out zero-point and thermal expansion, unless its method names them.", "The starting structure is a measured one from the Crystallography Open Database, with 12 atoms in the primitive cell.", "The ground states with a U are in r²SCAN+U (U = 1 eV on Cr) and PBE+U (U = 2.8 eV on Cr).", "Each ground state has the lowest of a few collinear magnetic orders, which needn't be the real crystal's.", "A method without structure_from relaxed the crystal itself. Its time sums all of its runs on this crystal, with any search of magnetic orders. A method with structure_from starts from that ground state, whose runs its time leaves out, and so does one with relaxed_again_from, which then relaxes the crystal by its own method. Runs on elements and free atoms, which many crystals share, are mostly left out too. Machines differ, so like runs' times can differ severalfold. K-points are counted before symmetry."], "notes_on_several_methods": [{"methods": ["LDA", "BLYP", "PBE", "PBEsol", "revPBE", "RPBE", "BEEF-vdW", "optB86b-vdW", "PBE+D3", "rev-vdW-DF2", "revPBE+D3", "rVV10", "vdW-DF-cx", "vdW-DF2", "vdW-DF3-opt2", "LAK", "MS2", "revTPSS", "r²SCAN", "r²SCAN+D3", "r²SCAN+D4", "r²SCAN+rVV10", "SCAN"], "note": "The ground state's runs didn't search the filling of the open d or f shell, so a state of lower energy, perhaps with a gap, may have been missed."}], "caution": "Some of these results are doubtful; see the notes after them.", "measured": [{"quantity": "volume", "value": 13.17, "conditions": "at an unlisted temperature", "source": "Comptes Rendus Hebdomadaires des Seances de l'Academie des Sciences 259, 411, 1964; COD 1008143"}, {"quantity": "a", "value": 7.112, "conditions": "at an unlisted temperature", "source": "Comptes Rendus Hebdomadaires des Seances de l'Academie des Sciences 259, 411, 1964; COD 1008143"}, {"quantity": "c", "value": 6.251, "conditions": "at an unlisted temperature", "source": "Comptes Rendus Hebdomadaires des Seances de l'Academie des Sciences 259, 411, 1964; COD 1008143"}], "calculated": {"the local density approximation": [{"method": "LDA", "program": "our DFT code", "values": {"volume": 12.59, "a": 7.011, "c": 6.145}, "minus_measured": {"volume": -0.58, "a": -0.101, "c": -0.106}, "volume_above_measured_percent": -4.5, "magnetic_order": "ferromagnetic, undecided", "vCPU_hours": 0.63, "longest_run": "Our DFT code, LDA single point (48 atoms, 32 k-points, spin-polarised, light settings): 32 s on 16 vCPUs (AMD EPYC)"}], "GGAs": [{"method": "BLYP", "program": "our DFT code", "values": {"volume": 13.82, "a": 7.234, "c": 6.339}, "minus_measured": {"volume": 0.65, "a": 0.122, "c": 0.088}, "volume_above_measured_percent": 4.9, "magnetic_order": "ferromagnetic", "vCPU_hours": 1.2, "longest_run": "Our DFT code, BLYP relaxation (24 atoms, 256 k-points, spin-polarised, 5 steps): 63 s on 16 vCPUs (Intel Xeon)"}, {"method": "PBE", "program": "our DFT code", "values": {"volume": 13.45, "a": 7.173, "c": 6.273}, "minus_measured": {"volume": 0.28, "a": 0.061, "c": 0.022}, "volume_above_measured_percent": 2.1, "magnetic_order": "ferromagnetic", "vCPU_hours": 0.96, "longest_run": "Our DFT code, PBE single point (48 atoms, 32 k-points, spin-polarised, light settings): 61 s on 16 vCPUs (AMD EPYC)"}, {"method": "PBEsol", "program": "our DFT code", "values": {"volume": 12.97, "a": 7.087, "c": 6.199}, "minus_measured": {"volume": -0.2, "a": -0.025, "c": -0.052}, "volume_above_measured_percent": -1.5, "magnetic_order": "ferromagnetic", "vCPU_hours": 0.65, "longest_run": "Our DFT code, PBEsol single point (48 atoms, 32 k-points, spin-polarised, light settings): 18 s on 16 vCPUs (AMD EPYC)"}, {"method": "revPBE", "program": "our DFT code", "values": {"volume": 13.75, "a": 7.234, "c": 6.305}, "minus_measured": {"volume": 0.58, "a": 0.122, "c": 0.054}, "volume_above_measured_percent": 4.4, "magnetic_order": "ferromagnetic", "vCPU_hours": 1.6, "longest_run": "Our DFT code, revPBE single point (48 atoms, 128 k-points, spin-polarised): 85 s on 16 vCPUs (Intel Xeon)"}, {"method": "RPBE", "program": "our DFT code", "values": {"volume": 13.86, "a": 7.256, "c": 6.317}, "minus_measured": {"volume": 0.69, "a": 0.144, "c": 0.066}, "volume_above_measured_percent": 5.2, "magnetic_order": "ferromagnetic", "vCPU_hours": 1.3, "longest_run": "Our DFT code, RPBE single point (48 atoms, 128 k-points, spin-polarised): 42 s on 16 vCPUs (AMD EPYC)"}, {"method": "PBEsol, at 300 K with vibrations, on the crystal relaxed again in that", "program": "Our DFT code; the learned potential PET-OMat", "relaxed_again_from": "r²SCAN+U", "calculation": "quasi-harmonic phonons", "magnetic_order_of_its_ground_state": "ferromagnetic", "notes": ["Learned potentials only chose its wavevectors and screened its stability."], "values": {"volume": 13.07}, "details": {"volume": "and 12.97 without them"}, "minus_measured": {"volume": -0.1}, "vCPU_hours": 28, "longest_run": "Our DFT code, PBEsol single point (48 atoms, 4×4×4 k-mesh, spin-polarised): 5.8 min on 16 vCPUs (Intel Xeon)"}], "GGAs with dispersion forces": [{"method": "BEEF-vdW", "program": "VASP 6.6.1", "values": {"volume": 13.63, "a": 7.201, "c": 6.31}, "minus_measured": {"volume": 0.46, "a": 0.089, "c": 0.059}, "volume_above_measured_percent": 3.5, "magnetic_order": "ferromagnetic"}, {"method": "optB86b-vdW", "program": "VASP 6.6.1", "values": {"volume": 13.18, "a": 7.115, "c": 6.248}, "minus_measured": {"volume": 0.01, "a": 0.003, "c": -0.003}, "volume_above_measured_percent": 0.0, "magnetic_order": "ferromagnetic"}, {"method": "PBE+D3", "program": "our DFT code", "caution": "Some of these results are doubtful; see the notes after them.", "values": {"volume": 13.51, "a": 7.136, "c": 6.367}, "minus_measured": {"volume": 0.34, "a": 0.024, "c": 0.116}, "volume_above_measured_percent": 2.5, "magnetic_order": "ferromagnetic", "vCPU_hours": 1.1, "longest_run": "Our DFT code, PBE+D3 single point with band energies (12 atoms, 576 k-points, bands at 146 k-points, spin-polarised): 38 s on 16 vCPUs (Intel Xeon)"}, {"method": "rev-vdW-DF2", "program": "VASP 6.6.1", "values": {"volume": 13.23, "a": 7.124, "c": 6.255}, "minus_measured": {"volume": 0.06, "a": 0.012, "c": 0.004}, "volume_above_measured_percent": 0.4, "magnetic_order": "ferromagnetic"}, {"method": "revPBE+D3", "program": "our DFT code", "caution": "Some of these results are doubtful; see the notes after them.", "values": {"volume": 13.52, "a": 7.131, "c": 6.38}, "minus_measured": {"volume": 0.35, "a": 0.019, "c": 0.129}, "volume_above_measured_percent": 2.6, "magnetic_order": "ferromagnetic", "vCPU_hours": 1.0, "longest_run": "Our DFT code, revPBE+D3 single point (48 atoms, 32 k-points, spin-polarised, light settings): 51 s on 16 vCPUs (AMD EPYC)"}, {"method": "rVV10", "program": "VASP 6.6.1", "values": {"volume": 13.5, "a": 7.158, "c": 6.322}, "minus_measured": {"volume": 0.33, "a": 0.046, "c": 0.071}, "volume_above_measured_percent": 2.4, "magnetic_order": "ferromagnetic"}, {"method": "vdW-DF-cx", "program": "VASP 6.6.1", "values": {"volume": 13.18, "a": 7.121, "c": 6.238}, "minus_measured": {"volume": 0.01, "a": 0.009, "c": -0.013}, "volume_above_measured_percent": 0.0, "magnetic_order": "ferromagnetic"}, {"method": "vdW-DF2", "program": "VASP 6.6.1", "values": {"volume": 13.99, "a": 7.243, "c": 6.401}, "minus_measured": {"volume": 0.82, "a": 0.131, "c": 0.15}, "volume_above_measured_percent": 6.2, "magnetic_order": "ferromagnetic"}, {"method": "vdW-DF3-opt2", "program": "VASP 6.6.1", "values": {"volume": 13.16, "a": 7.11, "c": 6.245}, "minus_measured": {"volume": -0.01, "a": -0.002, "c": -0.006}, "volume_above_measured_percent": -0.1, "magnetic_order": "ferromagnetic"}], "meta-GGAs": [{"method": "MS2", "program": "VASP 6.6.1", "notes": ["In our tests on magnetic metals, MS2's runs in VASP on one structure settled in states up to 0.17 eV per atom apart."], "values": {"volume": 13.2, "a": 7.133, "c": 6.226}, "minus_measured": {"volume": 0.03, "a": 0.021, "c": -0.025}, "volume_above_measured_percent": 0.2, "magnetic_order": "ferromagnetic"}, {"method": "revTPSS", "program": "VASP 6.6.1", "values": {"volume": 13.31, "a": 7.151, "c": 6.245}, "minus_measured": {"volume": 0.14, "a": 0.039, "c": -0.006}, "volume_above_measured_percent": 1.0, "magnetic_order": "ferromagnetic"}, {"method": "r²SCAN", "program": "our DFT code", "values": {"volume": 13.17, "a": 7.115, "c": 6.242}, "minus_measured": {"volume": 0.0, "a": 0.003, "c": -0.009}, "volume_above_measured_percent": -0.1, "magnetic_order": "ferromagnetic", "vCPU_hours": 1.3, "longest_run": "Our DFT code, r²SCAN single point (48 atoms, 32 k-points, spin-polarised, light settings): 51 s on 16 vCPUs (AMD EPYC)"}, {"method": "r²SCAN", "program": "VASP 6.6.1", "values": {"volume": 13.17, "a": 7.115, "c": 6.245}, "minus_measured": {"volume": 0.0, "a": 0.003, "c": -0.006}, "volume_above_measured_percent": 0.0, "magnetic_order": "ferromagnetic"}, {"method": "r²SCAN+D3", "program": "our DFT code", "caution": "Some of these results are doubtful; see the notes after them.", "values": {"volume": 13.07, "a": 7.095, "c": 6.232}, "minus_measured": {"volume": -0.1, "a": -0.017, "c": -0.019}, "volume_above_measured_percent": -0.8, "magnetic_order": "ferromagnetic", "vCPU_hours": 1.3, "longest_run": "Our DFT code, r²SCAN+D3 single point (48 atoms, 32 k-points, spin-polarised, light settings): 52 s on 16 vCPUs (Intel Xeon)"}, {"method": "r²SCAN+D4", "program": "our DFT code", "values": {"volume": 13.07, "a": 7.093, "c": 6.233}, "minus_measured": {"volume": -0.1, "a": -0.019, "c": -0.018}, "volume_above_measured_percent": -0.8, "magnetic_order": "ferromagnetic", "vCPU_hours": 1.2, "longest_run": "Our DFT code, r²SCAN+D4 single point (48 atoms, 32 k-points, spin-polarised, light settings): 78 s on 16 vCPUs (Intel Xeon)"}, {"method": "r²SCAN+rVV10", "program": "our DFT code", "values": {"volume": 13.05, "a": 7.088, "c": 6.233}, "minus_measured": {"volume": -0.12, "a": -0.024, "c": -0.018}, "volume_above_measured_percent": -1.0, "magnetic_order": "ferromagnetic", "vCPU_hours": 1.2, "longest_run": "Our DFT code, r²SCAN+rVV10 single point (48 atoms, 32 k-points, spin-polarised, light settings): 39 s on 16 vCPUs (AMD EPYC)"}, {"method": "SCAN", "program": "VASP 6.6.1", "values": {"volume": 13.1, "a": 7.106, "c": 6.228}, "minus_measured": {"volume": -0.07, "a": -0.006, "c": -0.023}, "volume_above_measured_percent": -0.5, "magnetic_order": "ferromagnetic"}], "functionals with a Hubbard U": [{"method": "PBE+U", "program": "our DFT code", "values": {"volume": 13.49}, "minus_measured": {"volume": 0.32}, "volume_above_measured_percent": 2.4, "magnetic_order": "ferromagnetic", "vCPU_hours": 1.7, "longest_run": "Our DFT code, PBE+U relaxation (48 atoms, 64 k-points, spin-polarised, 3 steps): 1.7 min on 16 vCPUs (Intel Xeon)"}, {"method": "r²SCAN+U", "program": "our DFT code", "values": {"volume": 13.17}, "minus_measured": {"volume": 0.0}, "volume_above_measured_percent": 0.0, "magnetic_order": "ferromagnetic", "vCPU_hours": 2.0, "longest_run": "Our DFT code, r²SCAN+U single point (24 atoms, 48 k-points, spin-polarised, light settings): 2.9 min on 4 vCPUs (AMD EPYC 7571)"}, {"method": "r²SCAN+U, at 300 K with vibrations", "program": "Our DFT code; the learned potential PET-OMat", "structure_from": "r²SCAN+U", "calculation": "quasi-harmonic phonons", "magnetic_order_of_its_ground_state": "ferromagnetic", "notes": ["Learned potentials only chose its wavevectors and screened its stability."], "values": {"volume": 13.26}, "details": {"volume": "and 13.17 without them"}, "minus_measured": {"volume": 0.09}, "vCPU_hours": 53, "longest_run": "Our DFT code, r²SCAN+U single point (48 atoms, 100 k-points, spin-polarised): 6.2 min on 16 vCPUs (Intel Xeon)"}], "hybrid functionals": [{"method": "B3LYP", "program": "our DFT code", "values": {"volume": 13.43, "a": 7.167, "c": 6.276}, "minus_measured": {"volume": 0.26, "a": 0.055, "c": 0.025}, "volume_above_measured_percent": 1.9, "magnetic_order": "antiferromagnetic", "vCPU_hours": 107, "longest_run": "Our DFT code, B3LYP relaxation (24 atoms, 64 k-points, spin-polarised, 7 steps): 70 min on 32 vCPUs (AMD EPYC)"}, {"method": "HSE06", "program": "our DFT code", "values": {"volume": 13.1, "a": 7.112, "c": 6.216}, "minus_measured": {"volume": -0.07, "a": 0.0, "c": -0.035}, "volume_above_measured_percent": -0.6, "magnetic_order": "antiferromagnetic", "vCPU_hours": 159, "longest_run": "Our DFT code, HSE06 relaxation (24 atoms, 64 k-points, spin-polarised, 7 steps): 2.0 h on 32 vCPUs (Intel Xeon)"}, {"method": "HSEsol", "program": "our DFT code", "values": {"volume": 12.77, "a": 7.048, "c": 6.169}, "minus_measured": {"volume": -0.4, "a": -0.064, "c": -0.082}, "volume_above_measured_percent": -3.1, "magnetic_order": "antiferromagnetic", "vCPU_hours": 91, "longest_run": "Our DFT code, HSEsol relaxation (24 atoms, 64 k-points, spin-polarised, 7 steps): 49 min on 32 vCPUs (AMD EPYC)"}, {"method": "PBE0", "program": "our DFT code", "values": {"volume": 13.09, "a": 7.11, "c": 6.216}, "minus_measured": {"volume": -0.08, "a": -0.002, "c": -0.035}, "volume_above_measured_percent": -0.6, "magnetic_order": "antiferromagnetic", "vCPU_hours": 90, "longest_run": "Our DFT code, PBE0 relaxation (24 atoms, 64 k-points, spin-polarised, 7 steps): 53 min on 32 vCPUs (AMD EPYC)"}, {"method": "r²SCAN0", "program": "our DFT code", "values": {"volume": 12.93, "a": 7.073, "c": 6.205}, "minus_measured": {"volume": -0.24, "a": -0.039, "c": -0.046}, "volume_above_measured_percent": -1.8, "magnetic_order": "antiferromagnetic", "vCPU_hours": 109, "longest_run": "Our DFT code, r²SCAN0 relaxation (24 atoms, 64 k-points, spin-polarised, 7 steps): 89 min on 32 vCPUs (Intel Xeon)"}, {"method": "r²SCANh", "program": "our DFT code", "values": {"volume": 13.06, "a": 7.097, "c": 6.225}, "minus_measured": {"volume": -0.11, "a": -0.015, "c": -0.026}, "volume_above_measured_percent": -0.8, "magnetic_order": "antiferromagnetic", "vCPU_hours": 82, "longest_run": "Our DFT code, r²SCANh relaxation (24 atoms, 64 k-points, spin-polarised, 7 steps): 48 min on 32 vCPUs (AMD EPYC)"}]}, "without_a_value": [{"methods": ["AM05 in VASP"], "why": "Our set-up doesn't run it."}, {"methods": ["optB88-vdW in VASP"], "why": "Our set-up doesn't run it."}, {"methods": ["OFR2 in VASP"], "why": "Our set-up doesn't run it."}, {"methods": ["AFQMC on the volume"], "why": "Our set-up doesn't run it: As it's set up here, AFQMC walks closed shells at one k-point, so it takes only an insulator without moments, and this crystal isn't one."}], "notes_on_the_results": {"notes_on_several_methods": [{"methods": ["PBE+D3", "revPBE+D3", "r²SCAN+D3", "HSE06+D3"], "note": "D3's coefficients change steeply with this crystal's size, which may have given it a false cell, energy, modulus or magnetic order."}]}}